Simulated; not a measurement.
{"formula": "MgI2", "space_group": "P-3m1", "property": "cell", "units": {"volume": "Å³ per atom", "a": "Å", "c": "Å"}, "notes": ["The measured volume is a single paper's, mostly at room temperature, and other papers' can differ from it by 1 or 2%.", "A calculated cell leaves out zero-point and thermal expansion, unless its method names them.", "The starting structure is a measured one from the Crystallography Open Database, with 3 atoms in the primitive cell.", "A method without structure_from relaxed the crystal itself. Its time sums all of its runs on this crystal, with any search of magnetic orders. A method with structure_from starts from that ground state, whose runs its time leaves out, and so does one with relaxed_again_from, which then relaxes the crystal by its own method. Runs on elements and free atoms, which many crystals share, are mostly left out too. Machines differ, so like runs' times can differ severalfold. K-points are counted before symmetry."], "caution": "Some of these results are doubtful; see the notes after them.", "measured": [{"quantity": "volume", "value": 34.18, "conditions": "at 150 K", "source": "Brogan et al., Acta Crystallographica C, 2003; COD 2013551"}, {"quantity": "a", "value": 4.154, "conditions": "at 150 K", "source": "Brogan et al., Acta Crystallographica C, 2003; COD 2013551"}, {"quantity": "c", "value": 6.862, "conditions": "at 150 K", "source": "Brogan et al., Acta Crystallographica C, 2003; COD 2013551"}], "calculated": {"learned potentials": [{"method": "MACE-MPA-0 (a learned potential that was trained on PBE), at its own relaxed structure and not DFT's", "program": "UPET 0.3.1; MACE 0.3.16; ASE 3.30", "calculation": "a look by learned potentials", "notes": ["If its parts are held together only weakly, the volume can be far off, since the energy then changes little with the gaps between them and no potential has dispersion."], "values": {"volume": 43.62}, "minus_measured": {"volume": 9.44}, "vCPU_hours": 0.24, "longest_run": "The learned potentials MACE-MPA-0, PET-MAD, PET-OMat and PET-OMATPES, relaxation in each (12 atoms): 37 s on 4 vCPUs (AMD EPYC)", "time_is_shared_with": ["PET-MAD"]}, {"method": "PET-MAD (a learned potential that was trained on r²SCAN), at its own relaxed structure and not DFT's", "program": "UPET 0.3.1; MACE 0.3.16; ASE 3.30", "calculation": "a look by learned potentials", "notes": ["If its parts are held together only weakly, the volume can be far off, since the energy then changes little with the gaps between them and no potential has dispersion."], "values": {"volume": 35.63}, "minus_measured": {"volume": 1.45}, "vCPU_hours": 0.24, "longest_run": "The learned potentials MACE-MPA-0, PET-MAD, PET-OMat and PET-OMATPES, relaxation in each (12 atoms): 37 s on 4 vCPUs (AMD EPYC)", "time_is_shared_with": ["MACE-MPA-0"]}], "the local density approximation": [{"method": "LDA", "program": "our DFT code", "values": {"volume": 32.08, "a": 4.076, "c": 6.688}, "minus_measured": {"volume": -2.1, "a": -0.078, "c": -0.174}, "volume_above_measured_percent": -6.2, "vCPU_hours": 0.019, "longest_run": "Our DFT code, LDA relaxation (3 atoms, 144 k-points, 6 steps): 4 s on 4 vCPUs (AMD EPYC)"}], "GGAs": [{"method": "BLYP", "program": "our DFT code", "caution": "Some of these results are doubtful; see the notes after them.", "values": {"volume": 64.08}, "minus_measured": {"volume": 29.9}, "volume_above_measured_percent": 87.5, "vCPU_hours": 0.036, "longest_run": "Our DFT code, BLYP relaxation (3 atoms, 144 k-points, 30 steps): 17 s on 4 vCPUs (AMD EPYC)"}, {"method": "PBE", "program": "VASP 6.6.1", "values": {"volume": 40.08, "a": 4.208, "c": 7.842}, "minus_measured": {"volume": 5.9, "a": 0.054, "c": 0.98}, "volume_above_measured_percent": 17.3}, {"method": "PBE", "program": "our DFT code", "values": {"volume": 40.13, "a": 4.207, "c": 7.856}, "minus_measured": {"volume": 5.95, "a": 0.053, "c": 0.994}, "volume_above_measured_percent": 17.4, "vCPU_hours": 0.019, "longest_run": "Our DFT code, PBE relaxation (3 atoms, 144 k-points, 9 steps): 4 s on 4 vCPUs (AMD EPYC)"}, {"method": "PBEsol", "program": "our DFT code", "values": {"volume": 34.59, "a": 4.129, "c": 7.026}, "minus_measured": {"volume": 0.41, "a": -0.025, "c": 0.164}, "volume_above_measured_percent": 1.2, "vCPU_hours": 0.019, "longest_run": "Our DFT code, PBEsol relaxation (3 atoms, 144 k-points, 7 steps): 4 s on 4 vCPUs (AMD EPYC)"}, {"method": "PBEsol", "program": "VASP 6.6.1", "values": {"volume": 34.65, "a": 4.131, "c": 7.032}, "minus_measured": {"volume": 0.47, "a": -0.023, "c": 0.17}, "volume_above_measured_percent": 1.4}, {"method": "revPBE", "program": "our DFT code", "caution": "Some of these results are doubtful; see the notes after them.", "values": {"volume": 49.9, "a": 4.267, "c": 9.494}, "minus_measured": {"volume": 15.72, "a": 0.113, "c": 2.632}, "volume_above_measured_percent": 46.0, "vCPU_hours": 0.037, "longest_run": "Our DFT code, revPBE relaxation (3 atoms, 144 k-points, 15 steps): 7 s on 4 vCPUs (AMD EPYC)"}, {"method": "RPBE", "program": "our DFT code", "caution": "Some of these results are doubtful; see the notes after them.", "values": {"volume": 45.87, "a": 4.283, "c": 8.664}, "minus_measured": {"volume": 11.69, "a": 0.129, "c": 1.802}, "volume_above_measured_percent": 34.2, "vCPU_hours": 0.021, "longest_run": "Our DFT code, RPBE relaxation (3 atoms, 144 k-points, 10 steps): 5 s on 4 vCPUs (AMD EPYC)"}], "GGAs with dispersion forces": [{"method": "BEEF-vdW", "program": "VASP 6.6.1", "values": {"volume": 37.97, "a": 4.24, "c": 7.315}, "minus_measured": {"volume": 3.79, "a": 0.086, "c": 0.453}, "volume_above_measured_percent": 11.1}, {"method": "optB86b-vdW", "program": "VASP 6.6.1", "values": {"volume": 34.21, "a": 4.158, "c": 6.854}, "minus_measured": {"volume": 0.03, "a": 0.004, "c": -0.008}, "volume_above_measured_percent": 0.1}, {"method": "optB88-vdW", "program": "VASP 6.6.1", "values": {"volume": 34.66, "a": 4.18, "c": 6.871}, "minus_measured": {"volume": 0.48, "a": 0.026, "c": 0.009}, "volume_above_measured_percent": 1.4}, {"method": "PBE+D3", "program": "our DFT code", "values": {"volume": 33.54, "a": 4.124, "c": 6.831}, "minus_measured": {"volume": -0.64, "a": -0.03, "c": -0.031}, "volume_above_measured_percent": -1.9, "vCPU_hours": 0.018, "longest_run": "Our DFT code, PBE+D3 relaxation (3 atoms, 450 k-points, 4 steps): 4 s on 4 vCPUs (AMD EPYC)"}, {"method": "rev-vdW-DF2", "program": "VASP 6.6.1", "values": {"volume": 34.27, "a": 4.163, "c": 6.849}, "minus_measured": {"volume": 0.09, "a": 0.009, "c": -0.013}, "volume_above_measured_percent": 0.3}, {"method": "revPBE+D3", "program": "our DFT code", "values": {"volume": 32.75, "a": 4.1, "c": 6.749}, "minus_measured": {"volume": -1.43, "a": -0.054, "c": -0.113}, "volume_above_measured_percent": -4.2, "vCPU_hours": 0.019, "longest_run": "Our DFT code, revPBE+D3 relaxation (3 atoms, 450 k-points, 4 steps): 4 s on 4 vCPUs (AMD EPYC)"}, {"method": "rVV10", "program": "VASP 6.6.1", "values": {"volume": 34.88, "a": 4.203, "c": 6.84}, "minus_measured": {"volume": 0.7, "a": 0.049, "c": -0.022}, "volume_above_measured_percent": 2.0}, {"method": "vdW-DF-cx", "program": "VASP 6.6.1", "values": {"volume": 34.08, "a": 4.149, "c": 6.859}, "minus_measured": {"volume": -0.1, "a": -0.005, "c": -0.003}, "volume_above_measured_percent": -0.3}, {"method": "vdW-DF2", "program": "VASP 6.6.1", "values": {"volume": 37.76, "a": 4.304, "c": 7.061}, "minus_measured": {"volume": 3.58, "a": 0.15, "c": 0.199}, "volume_above_measured_percent": 10.5}, {"method": "vdW-DF3-opt2", "program": "VASP 6.6.1", "values": {"volume": 33.84, "a": 4.152, "c": 6.801}, "minus_measured": {"volume": -0.34, "a": -0.002, "c": -0.061}, "volume_above_measured_percent": -1.0}], "meta-GGAs": [{"method": "LAK", "program": "VASP 6.6.1", "values": {"volume": 36.1, "a": 4.223, "c": 7.014}, "minus_measured": {"volume": 1.92, "a": 0.069, "c": 0.152}, "volume_above_measured_percent": 5.6}, {"method": "MS2", "program": "VASP 6.6.1", "values": {"volume": 36.57, "a": 4.169, "c": 7.287}, "minus_measured": {"volume": 2.39, "a": 0.015, "c": 0.425}, "volume_above_measured_percent": 7.0}, {"method": "OFR2", "program": "VASP 6.6.1", "values": {"volume": 34.09, "a": 4.123, "c": 6.946}, "minus_measured": {"volume": -0.09, "a": -0.031, "c": 0.084}, "volume_above_measured_percent": -0.3}, {"method": "revTPSS", "program": "VASP 6.6.1", "caution": "Some of these results are doubtful; see the notes after them.", "values": {"volume": 43.83, "a": 4.179, "c": 8.695}, "minus_measured": {"volume": 9.65, "a": 0.025, "c": 1.833}, "volume_above_measured_percent": 28.2}, {"method": "r²SCAN", "program": "our DFT code", "values": {"volume": 36.31, "a": 4.187, "c": 7.176}, "minus_measured": {"volume": 2.13, "a": 0.033, "c": 0.314}, "volume_above_measured_percent": 6.2, "vCPU_hours": 0.027, "longest_run": "Our DFT code, r²SCAN relaxation (3 atoms, 450 k-points, 3 steps): 5 s on 4 vCPUs (AMD EPYC)"}, {"method": "r²SCAN", "program": "VASP 6.6.1", "values": {"volume": 36.2, "a": 4.181, "c": 7.172}, "minus_measured": {"volume": 2.02, "a": 0.027, "c": 0.31}, "volume_above_measured_percent": 5.9}, {"method": "r²SCAN", "program": "ABINIT 10.8.3", "values": {"volume": 36.26, "a": 4.186, "c": 7.17}, "minus_measured": {"volume": 2.08, "a": 0.032, "c": 0.308}, "volume_above_measured_percent": 6.1}, {"method": "r²SCAN+D3", "program": "our DFT code", "values": {"volume": 34.38, "a": 4.154, "c": 6.903}, "minus_measured": {"volume": 0.2, "a": 0.0, "c": 0.041}, "volume_above_measured_percent": 0.6, "vCPU_hours": 0.022, "longest_run": "Our DFT code, r²SCAN+D3 relaxation (3 atoms, 450 k-points, 3 steps): 5 s on 4 vCPUs (AMD EPYC)"}, {"method": "r²SCAN+D4", "program": "our DFT code", "values": {"volume": 34.92, "a": 4.165, "c": 6.973}, "minus_measured": {"volume": 0.74, "a": 0.011, "c": 0.111}, "volume_above_measured_percent": 2.2, "vCPU_hours": 0.022, "longest_run": "Our DFT code, r²SCAN+D4 relaxation (3 atoms, 144 k-points, 6 steps): 4 s on 4 vCPUs (AMD EPYC)"}, {"method": "r²SCAN+rVV10", "program": "our DFT code", "values": {"volume": 34.28, "a": 4.154, "c": 6.881}, "minus_measured": {"volume": 0.1, "a": 0.0, "c": 0.019}, "volume_above_measured_percent": 0.3, "vCPU_hours": 0.022, "longest_run": "Our DFT code, r²SCAN+rVV10 relaxation (3 atoms, 450 k-points, 4 steps): 5 s on 4 vCPUs (AMD EPYC)"}, {"method": "r²SCAN-L", "program": "VASP 6.6.1", "values": {"volume": 35.65, "a": 4.164, "c": 7.121}, "minus_measured": {"volume": 1.47, "a": 0.01, "c": 0.259}, "volume_above_measured_percent": 4.3}, {"method": "SCAN", "program": "VASP 6.6.1", "values": {"volume": 35.67, "a": 4.173, "c": 7.094}, "minus_measured": {"volume": 1.49, "a": 0.019, "c": 0.232}, "volume_above_measured_percent": 4.3}], "hybrid functionals": [{"method": "B3LYP", "program": "our DFT code", "caution": "Some of these results are doubtful; see the notes after them.", "values": {"volume": 59.14}, "minus_measured": {"volume": 24.96}, "volume_above_measured_percent": 73.0, "vCPU_hours": 0.26, "longest_run": "Our DFT code, B3LYP relaxation (3 atoms, 36 k-points, 21 steps): 33 s on 16 vCPUs (AMD EPYC)"}, {"method": "HSE06", "program": "our DFT code", "values": {"volume": 38.71, "a": 4.178, "c": 7.683}, "minus_measured": {"volume": 4.53, "a": 0.024, "c": 0.821}, "volume_above_measured_percent": 13.2, "vCPU_hours": 0.17, "longest_run": "Our DFT code, HSE06 relaxation (3 atoms, 36 k-points, 7 steps): 17 s on 16 vCPUs (Intel Xeon)"}, {"method": "HSE06", "program": "VASP 6.6.1", "values": {"volume": 38.32, "a": 4.176, "c": 7.612}, "minus_measured": {"volume": 4.14, "a": 0.022, "c": 0.75}, "volume_above_measured_percent": 12.1}, {"method": "HSE06+D3", "program": "our DFT code", "values": {"volume": 32.26, "a": 4.086, "c": 6.694}, "minus_measured": {"volume": -1.92, "a": -0.068, "c": -0.168}, "volume_above_measured_percent": -5.6, "vCPU_hours": 0.15, "longest_run": "Our DFT code, HSE06+D3 relaxation (3 atoms, 36 k-points, 6 steps): 22 s on 16 vCPUs (Intel Xeon)"}, {"method": "HSEsol", "program": "our DFT code", "values": {"volume": 34.86, "a": 4.129, "c": 7.084}, "minus_measured": {"volume": 0.68, "a": -0.025, "c": 0.222}, "volume_above_measured_percent": 2.0, "vCPU_hours": 0.31, "longest_run": "Our DFT code, HSEsol relaxation (3 atoms, 36 k-points, 7 steps): 55 s on 16 vCPUs (Intel Xeon)"}, {"method": "PBE0", "program": "our DFT code", "values": {"volume": 38.83, "a": 4.177, "c": 7.71}, "minus_measured": {"volume": 4.65, "a": 0.023, "c": 0.848}, "volume_above_measured_percent": 13.6, "vCPU_hours": 0.15, "longest_run": "Our DFT code, PBE0 relaxation (3 atoms, 36 k-points, 7 steps): 15 s on 16 vCPUs (AMD EPYC)"}, {"method": "r²SCAN0", "program": "our DFT code", "values": {"volume": 36.01, "a": 4.171, "c": 7.17}, "minus_measured": {"volume": 1.83, "a": 0.017, "c": 0.308}, "volume_above_measured_percent": 5.4, "vCPU_hours": 0.13, "longest_run": "Our DFT code, r²SCAN0 relaxation (3 atoms, 36 k-points, 4 steps): 13 s on 16 vCPUs (Intel Xeon)"}, {"method": "r²SCANh", "program": "our DFT code", "values": {"volume": 36.2, "a": 4.18, "c": 7.175}, "minus_measured": {"volume": 2.02, "a": 0.026, "c": 0.313}, "volume_above_measured_percent": 5.9, "vCPU_hours": 0.082, "longest_run": "Our DFT code, r²SCANh relaxation (3 atoms, 36 k-points, 4 steps): 6 s on 16 vCPUs (AMD EPYC)"}]}, "without_a_value": [{"methods": ["AM05 in VASP"], "why": "It gave no result. The electrons did not reach self-consistency."}], "notes_on_the_results": {"notes_on_several_methods": [{"methods": ["BLYP", "revPBE", "RPBE", "revTPSS", "B3LYP"], "note": "Its relaxation moved far from the starting structure, so its bonding may differ from the real crystal's."}, {"methods": ["BLYP", "revPBE", "RPBE", "revTPSS", "B3LYP"], "note": "Its layers, chains or molecules are all but unbound in this functional, so its volume probably depends on where the relaxation stopped."}]}}